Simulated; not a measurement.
{"formula": "ThRh3", "space_group": "Pm-3m", "property": "cell", "units": {"volume": "Å³ per atom", "a": "Å"}, "notes": ["The measured volume is a single paper's, mostly at room temperature, and other papers' can differ from it by 1 or 2%.", "A calculated cell leaves out zero-point and thermal expansion, unless its method names them.", "The starting structure is a measured one from the Crystallography Open Database, with 4 atoms in the primitive cell.", "Each ground state has the lowest of a few collinear magnetic orders, which needn't be the real crystal's.", "A method without structure_from relaxed the crystal itself. Its time sums all of its runs on this crystal, with any search of magnetic orders. A method with structure_from starts from that ground state, whose runs its time leaves out, and so does one with relaxed_again_from, which then relaxes the crystal by its own method. Runs on elements and free atoms, which many crystals share, are mostly left out too. Machines differ, so like runs' times can differ severalfold. K-points are counted before symmetry."], "measured": [{"quantity": "volume", "value": 17.82, "conditions": "at an unlisted temperature", "source": "Murabayashi and Kleykamp, Journal of the Less-Common Metals 39, 235, 1975; COD 1522560"}, {"quantity": "a", "value": 4.146, "conditions": "at an unlisted temperature", "source": "Murabayashi and Kleykamp, Journal of the Less-Common Metals 39, 235, 1975; COD 1522560"}], "calculated": {"learned potentials": [{"method": "MACE-MPA-0 (a learned potential that was trained on PBE), at its own relaxed structure and not DFT's", "program": "UPET 0.3.1; MACE 0.3.16; ASE 3.30", "calculation": "a look by learned potentials", "values": {"volume": 17.73}, "minus_measured": {"volume": -0.09}, "vCPU_hours": 0.32, "longest_run": "The learned potentials MACE-MPA-0, PET-MAD, PET-OMat and PET-OMATPES, relaxation in each (36 atoms): 36 s on 4 vCPUs (AMD EPYC)", "time_is_shared_with": ["PET-MAD", "PET-OMATPES", "PET-OMat"]}, {"method": "PET-MAD (a learned potential that was trained on r²SCAN), at its own relaxed structure and not DFT's", "program": "UPET 0.3.1; MACE 0.3.16; ASE 3.30", "calculation": "a look by learned potentials", "values": {"volume": 17.3}, "minus_measured": {"volume": -0.52}, "vCPU_hours": 0.32, "longest_run": "The learned potentials MACE-MPA-0, PET-MAD, PET-OMat and PET-OMATPES, relaxation in each (36 atoms): 36 s on 4 vCPUs (AMD EPYC)", "time_is_shared_with": ["PET-OMATPES", "PET-OMat", "MACE-MPA-0"]}, {"method": "PET-OMat (a learned potential that was trained on PBE), at its own relaxed structure and not DFT's", "program": "UPET 0.3.1; MACE 0.3.16; ASE 3.30", "calculation": "a look by learned potentials", "values": {"volume": 17.59}, "minus_measured": {"volume": -0.23}, "vCPU_hours": 0.32, "longest_run": "The learned potentials MACE-MPA-0, PET-MAD, PET-OMat and PET-OMATPES, relaxation in each (36 atoms): 36 s on 4 vCPUs (AMD EPYC)", "time_is_shared_with": ["PET-MAD", "PET-OMATPES", "MACE-MPA-0"]}, {"method": "PET-OMATPES (a learned potential that was trained on r²SCAN), at its own relaxed structure and not DFT's", "program": "UPET 0.3.1; MACE 0.3.16; ASE 3.30", "calculation": "a look by learned potentials", "values": {"volume": 17.37}, "minus_measured": {"volume": -0.45}, "vCPU_hours": 0.32, "longest_run": "The learned potentials MACE-MPA-0, PET-MAD, PET-OMat and PET-OMATPES, relaxation in each (36 atoms): 36 s on 4 vCPUs (AMD EPYC)", "time_is_shared_with": ["PET-MAD", "PET-OMat", "MACE-MPA-0"]}], "the local density approximation": [{"method": "LDA", "program": "our DFT code", "values": {"volume": 16.48, "a": 4.039}, "minus_measured": {"volume": -1.34, "a": -0.107}, "volume_above_measured_percent": -7.5, "magnetic_order": "none", "vCPU_hours": 0.047, "longest_run": "Our DFT code, LDA relaxation (4 atoms, 3,456 k-points, 4 steps): 14 s on 4 vCPUs (AMD EPYC)"}], "GGAs": [{"method": "AM05", "program": "VASP 6.6.1", "values": {"volume": 16.76, "a": 4.062}, "minus_measured": {"volume": -1.06, "a": -0.084}, "volume_above_measured_percent": -5.9, "magnetic_order": "none"}, {"method": "BLYP", "program": "our DFT code", "values": {"volume": 18.68, "a": 4.212}, "minus_measured": {"volume": 0.86, "a": 0.066}, "volume_above_measured_percent": 4.8, "magnetic_order": "none", "vCPU_hours": 0.11, "longest_run": "Our DFT code, BLYP relaxation (4 atoms, 2,916 k-points, 5 steps): 18 s on 4 vCPUs (AMD EPYC)"}, {"method": "PBE", "program": "VASP 6.6.1", "values": {"volume": 17.6, "a": 4.129}, "minus_measured": {"volume": -0.22, "a": -0.017}, "volume_above_measured_percent": -1.2, "magnetic_order": "none"}, {"method": "PBE", "program": "our DFT code", "values": {"volume": 17.57, "a": 4.127}, "minus_measured": {"volume": -0.25, "a": -0.019}, "volume_above_measured_percent": -1.4, "magnetic_order": "none", "vCPU_hours": 0.052, "longest_run": "Our DFT code, PBE relaxation (4 atoms, 3,456 k-points, 4 steps): 18 s on 4 vCPUs (AMD EPYC)"}, {"method": "PBEsol", "program": "our DFT code", "values": {"volume": 16.83, "a": 4.068}, "minus_measured": {"volume": -0.99, "a": -0.078}, "volume_above_measured_percent": -5.6, "magnetic_order": "none", "vCPU_hours": 0.048, "longest_run": "Our DFT code, PBEsol relaxation (4 atoms, 3,456 k-points, 4 steps): 13 s on 4 vCPUs (AMD EPYC)"}, {"method": "PBEsol", "program": "VASP 6.6.1", "values": {"volume": 16.86, "a": 4.071}, "minus_measured": {"volume": -0.96, "a": -0.075}, "volume_above_measured_percent": -5.4, "magnetic_order": "none"}, {"method": "revPBE", "program": "our DFT code", "values": {"volume": 17.82, "a": 4.146}, "minus_measured": {"volume": 0.0, "a": 0.0}, "volume_above_measured_percent": 0.0, "magnetic_order": "none", "vCPU_hours": 0.053, "longest_run": "Our DFT code, revPBE relaxation (4 atoms, 3,456 k-points, 4 steps): 16 s on 4 vCPUs (AMD EPYC)"}, {"method": "RPBE", "program": "our DFT code", "values": {"volume": 17.92, "a": 4.154}, "minus_measured": {"volume": 0.1, "a": 0.008}, "volume_above_measured_percent": 0.6, "magnetic_order": "none", "vCPU_hours": 0.051, "longest_run": "Our DFT code, RPBE relaxation (4 atoms, 3,456 k-points, 4 steps): 17 s on 4 vCPUs (AMD EPYC)"}], "GGAs with dispersion forces": [{"method": "BEEF-vdW", "program": "VASP 6.6.1", "values": {"volume": 17.91, "a": 4.153}, "minus_measured": {"volume": 0.09, "a": 0.007}, "volume_above_measured_percent": 0.5, "magnetic_order": "none"}, {"method": "optB86b-vdW", "program": "VASP 6.6.1", "values": {"volume": 17.26, "a": 4.102}, "minus_measured": {"volume": -0.56, "a": -0.044}, "volume_above_measured_percent": -3.1, "magnetic_order": "none"}, {"method": "optB88-vdW", "program": "VASP 6.6.1", "values": {"volume": 17.67, "a": 4.135}, "minus_measured": {"volume": -0.15, "a": -0.011}, "volume_above_measured_percent": -0.8, "magnetic_order": "none"}, {"method": "rev-vdW-DF2", "program": "VASP 6.6.1", "values": {"volume": 17.31, "a": 4.106}, "minus_measured": {"volume": -0.51, "a": -0.04}, "volume_above_measured_percent": -2.8, "magnetic_order": "none"}, {"method": "rVV10", "program": "VASP 6.6.1", "values": {"volume": 18.24, "a": 4.178}, "minus_measured": {"volume": 0.42, "a": 0.032}, "volume_above_measured_percent": 2.4, "magnetic_order": "none"}, {"method": "vdW-DF-cx", "program": "VASP 6.6.1", "values": {"volume": 17.0, "a": 4.081}, "minus_measured": {"volume": -0.82, "a": -0.065}, "volume_above_measured_percent": -4.6, "magnetic_order": "none"}, {"method": "vdW-DF2", "program": "VASP 6.6.1", "values": {"volume": 19.46, "a": 4.269}, "minus_measured": {"volume": 1.64, "a": 0.123}, "volume_above_measured_percent": 9.2, "magnetic_order": "none"}, {"method": "vdW-DF3-opt2", "program": "VASP 6.6.1", "values": {"volume": 17.25, "a": 4.102}, "minus_measured": {"volume": -0.57, "a": -0.044}, "volume_above_measured_percent": -3.2, "magnetic_order": "none"}], "meta-GGAs": [{"method": "LAK", "program": "VASP 6.6.1", "values": {"volume": 18.24, "a": 4.179}, "minus_measured": {"volume": 0.42, "a": 0.033}, "volume_above_measured_percent": 2.4, "magnetic_order": "none"}, {"method": "MS2", "program": "VASP 6.6.1", "values": {"volume": 16.85, "a": 4.07}, "minus_measured": {"volume": -0.97, "a": -0.076}, "volume_above_measured_percent": -5.4, "magnetic_order": "none"}, {"method": "OFR2", "program": "VASP 6.6.1", "values": {"volume": 16.98, "a": 4.08}, "minus_measured": {"volume": -0.84, "a": -0.066}, "volume_above_measured_percent": -4.7, "magnetic_order": "none"}, {"method": "revTPSS", "program": "VASP 6.6.1", "values": {"volume": 16.92, "a": 4.075}, "minus_measured": {"volume": -0.9, "a": -0.071}, "volume_above_measured_percent": -5.0, "magnetic_order": "none"}, {"method": "r²SCAN", "program": "our DFT code", "values": {"volume": 17.26, "a": 4.103}, "minus_measured": {"volume": -0.56, "a": -0.043}, "volume_above_measured_percent": -3.1, "magnetic_order": "none", "vCPU_hours": 0.17, "longest_run": "Our DFT code, r²SCAN single point (8 atoms, 216 k-points, spin-polarised, light settings): 34 s on 4 vCPUs (Intel Xeon)"}, {"method": "r²SCAN", "program": "VASP 6.6.1", "values": {"volume": 17.3, "a": 4.105}, "minus_measured": {"volume": -0.52, "a": -0.041}, "volume_above_measured_percent": -2.9, "magnetic_order": "none"}, {"method": "r²SCAN+D4", "program": "our DFT code", "values": {"volume": 17.08, "a": 4.088}, "minus_measured": {"volume": -0.74, "a": -0.058}, "volume_above_measured_percent": -4.1, "magnetic_order": "none", "vCPU_hours": 0.071, "longest_run": "Our DFT code, r²SCAN+D4 relaxation (4 atoms, 3,456 k-points, 4 steps): 17 s on 4 vCPUs (AMD EPYC)"}, {"method": "r²SCAN+rVV10", "program": "our DFT code", "values": {"volume": 17.06, "a": 4.086}, "minus_measured": {"volume": -0.76, "a": -0.06}, "volume_above_measured_percent": -4.3, "magnetic_order": "none", "vCPU_hours": 0.14, "longest_run": "Our DFT code, r²SCAN+rVV10 relaxation (4 atoms, 3,456 k-points, 4 steps): 18 s on 16 vCPUs (Intel Xeon)"}, {"method": "r²SCAN-L", "program": "VASP 6.6.1", "values": {"volume": 17.66, "a": 4.134}, "minus_measured": {"volume": -0.16, "a": -0.012}, "volume_above_measured_percent": -0.9, "magnetic_order": "none"}, {"method": "SCAN", "program": "VASP 6.6.1", "values": {"volume": 17.02, "a": 4.083}, "minus_measured": {"volume": -0.8, "a": -0.063}, "volume_above_measured_percent": -4.5, "magnetic_order": "none"}], "hybrid functionals": [{"method": "B3LYP", "program": "our DFT code", "values": {"volume": 18.03, "a": 4.162}, "minus_measured": {"volume": 0.21, "a": 0.016}, "volume_above_measured_percent": 1.2, "magnetic_order": "none", "vCPU_hours": 3.9, "longest_run": "Our DFT code, B3LYP single point (4 atoms, 500 k-points, spin-polarised): 8.8 min on 16 vCPUs (Intel Xeon)"}, {"method": "HSE06", "program": "our DFT code", "values": {"volume": 17.05, "a": 4.085}, "minus_measured": {"volume": -0.77, "a": -0.061}, "volume_above_measured_percent": -4.3, "magnetic_order": "none", "vCPU_hours": 2.5, "longest_run": "Our DFT code, HSE06 relaxation (4 atoms, 500 k-points, 5 steps): 2.9 min on 16 vCPUs (Intel Xeon)"}, {"method": "HSE06", "program": "VASP 6.6.1", "values": {"volume": 16.97, "a": 4.079}, "minus_measured": {"volume": -0.85, "a": -0.067}, "volume_above_measured_percent": -4.8, "magnetic_order": "ferromagnetic, too faint to trust"}, {"method": "HSE06+D3", "program": "our DFT code", "values": {"volume": 16.31, "a": 4.026}, "minus_measured": {"volume": -1.51, "a": -0.12}, "volume_above_measured_percent": -8.4, "magnetic_order": "none", "vCPU_hours": 2.2, "longest_run": "Our DFT code, HSE06+D3 relaxation (4 atoms, 500 k-points, 6 steps): 3.1 min on 16 vCPUs (Intel Xeon)"}, {"method": "HSEsol", "program": "our DFT code", "values": {"volume": 16.63, "a": 4.051}, "minus_measured": {"volume": -1.19, "a": -0.095}, "volume_above_measured_percent": -6.7, "magnetic_order": "none", "vCPU_hours": 2.5, "longest_run": "Our DFT code, HSEsol relaxation (4 atoms, 500 k-points, 6 steps): 2.9 min on 16 vCPUs (Intel Xeon)"}, {"method": "PBE0", "program": "our DFT code", "values": {"volume": 17.08, "a": 4.088}, "minus_measured": {"volume": -0.74, "a": -0.058}, "volume_above_measured_percent": -4.2, "magnetic_order": "none", "vCPU_hours": 3.1, "longest_run": "Our DFT code, PBE0 single point (4 atoms, 500 k-points, spin-polarised): 5.0 min on 16 vCPUs (Intel Xeon)"}, {"method": "r²SCAN0", "program": "our DFT code", "values": {"volume": 16.94, "a": 4.077}, "minus_measured": {"volume": -0.88, "a": -0.069}, "volume_above_measured_percent": -4.9, "magnetic_order": "none", "vCPU_hours": 3.5, "longest_run": "Our DFT code, r²SCAN0 relaxation (4 atoms, 500 k-points, 5 steps): 5.2 min on 16 vCPUs (Intel Xeon)"}, {"method": "r²SCANh", "program": "our DFT code", "values": {"volume": 17.13, "a": 4.092}, "minus_measured": {"volume": -0.69, "a": -0.054}, "volume_above_measured_percent": -3.8, "magnetic_order": "none", "vCPU_hours": 2.8, "longest_run": "Our DFT code, r²SCANh relaxation (4 atoms, 500 k-points, 4 steps): 4.5 min on 16 vCPUs (Intel Xeon)"}]}, "without_a_value": [{"methods": ["revPBE+D3 in our DFT code"]}, {"methods": ["r²SCAN+D3 in our DFT code"]}, {"methods": ["r²SCAN in ABINIT"], "why": "Our set-up doesn't run it."}, {"methods": ["PBE+D3 in our DFT code"]}]}